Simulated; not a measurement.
{"formula": "ZrZn2", "space_group": "Fd-3m", "property": "magnetic order and moments", "units": {"net spin moment": "μB per formula unit"}, "notes": ["A real order can be non-collinear, or repeat over a longer distance than any of the few arrangements that are calculated.", "A measured moment includes the orbital part, which a calculation without spin–orbit coupling leaves out.", "The measured volume is a single paper's, mostly at room temperature, and other papers' can differ from it by 1 or 2%.", "A hybrid's magnetic order is among a few collinear orders from r²SCAN's search.", "A ground state's net spin moment is of the spins alone.", "A ground state's magnetic order is among collinear orders.", "The starting structure is a measured one from the Crystallography Open Database, with 6 atoms in the primitive cell.", "Each ground state has the lowest of a few collinear magnetic orders, which needn't be the real crystal's.", "A method without structure_from relaxed the crystal itself. Its time sums all of its runs on this crystal, with any search of magnetic orders. A method with structure_from starts from that ground state, whose runs its time leaves out, and so does one with relaxed_again_from, which then relaxes the crystal by its own method. Runs on elements and free atoms, which many crystals share, are mostly left out too. Machines differ, so like runs' times can differ severalfold. K-points are counted before symmetry."], "measured": [{"quantity": "magnetic order", "value": "ferromagnetic", "conditions": "by magnetisation measurements, at low temperature", "source": "quoted by Sutherland et al., arXiv:1110.5240, 2011"}, {"quantity": "net moment", "value": 0.17, "conditions": "roughly, at 1.8 K, by magnetisation measurements", "source": "quoted by Yelland et al., arXiv:cond-mat/0510384, 2005"}], "calculated": {"the local density approximation": [{"method": "LDA", "program": "our DFT code", "qualified_as": {"magnetic order": "undecided"}, "values": {"magnetic order": "ferromagnetic", "net spin moment": 0.35}, "minus_measured": {"net spin moment": 0.18}, "volume_above_measured_percent": -8.0, "vCPU_hours": 0.19, "longest_run": "Our DFT code, LDA single point (24 atoms, 108 k-points, spin-polarised, light settings): 19 s on 16 vCPUs (Intel Xeon)"}], "GGAs": [{"method": "BLYP", "program": "our DFT code", "values": {"magnetic order": "ferromagnetic", "net spin moment": 0.77}, "minus_measured": {"net spin moment": 0.6}, "volume_above_measured_percent": 5.0, "vCPU_hours": 0.23, "longest_run": "Our DFT code, BLYP single point (12 atoms, 512 k-points, spin-polarised): 13 s on 16 vCPUs (Intel Xeon)"}, {"method": "PBE", "program": "our DFT code", "values": {"magnetic order": "ferromagnetic", "net spin moment": 0.88}, "minus_measured": {"net spin moment": 0.71}, "volume_above_measured_percent": 0.0, "vCPU_hours": 0.28, "longest_run": "Our DFT code, PBE single point (24 atoms, 108 k-points, spin-polarised, light settings): 26 s on 16 vCPUs (AMD EPYC)"}, {"method": "PBEsol", "program": "our DFT code", "values": {"magnetic order": "ferromagnetic", "net spin moment": 0.8}, "minus_measured": {"net spin moment": 0.63}, "volume_above_measured_percent": -4.5, "vCPU_hours": 0.54, "longest_run": "Our DFT code, PBEsol relaxation (24 atoms, 256 k-points, spin-polarised, 4 steps): 62 s on 16 vCPUs (Intel Xeon)"}, {"method": "revPBE", "program": "our DFT code", "values": {"magnetic order": "ferromagnetic", "net spin moment": 0.93}, "minus_measured": {"net spin moment": 0.76}, "volume_above_measured_percent": 2.3, "vCPU_hours": 0.26, "longest_run": "Our DFT code, revPBE relaxation (12 atoms, 196 k-points, spin-polarised, 4 steps): 17 s on 16 vCPUs (Intel Xeon)"}, {"method": "RPBE", "program": "our DFT code", "values": {"magnetic order": "ferromagnetic", "net spin moment": 0.95}, "minus_measured": {"net spin moment": 0.78}, "volume_above_measured_percent": 3.2, "vCPU_hours": 0.23, "longest_run": "Our DFT code, RPBE single point (12 atoms, 500 k-points, spin-polarised): 16 s on 16 vCPUs (Intel Xeon)"}], "GGAs with dispersion forces": [{"method": "BEEF-vdW", "program": "VASP 6.6.1", "values": {"magnetic order": "ferromagnetic", "net spin moment": 0.91}, "minus_measured": {"net spin moment": 0.74}, "volume_above_measured_percent": 1.4}, {"method": "optB86b-vdW", "program": "VASP 6.6.1", "values": {"magnetic order": "ferromagnetic", "net spin moment": 0.83}, "minus_measured": {"net spin moment": 0.66}, "volume_above_measured_percent": -2.5}, {"method": "optB88-vdW", "program": "VASP 6.6.1", "values": {"magnetic order": "ferromagnetic", "net spin moment": 0.84}, "minus_measured": {"net spin moment": 0.67}, "volume_above_measured_percent": -0.8}, {"method": "PBE+D3", "program": "our DFT code", "values": {"magnetic order": "ferromagnetic", "net spin moment": 0.86}, "minus_measured": {"net spin moment": 0.69}, "volume_above_measured_percent": -4.2, "vCPU_hours": 0.26, "longest_run": "Our DFT code, PBE+D3 relaxation (12 atoms, 196 k-points, spin-polarised, 4 steps): 18 s on 16 vCPUs (Intel Xeon)"}, {"method": "rev-vdW-DF2", "program": "VASP 6.6.1", "values": {"magnetic order": "ferromagnetic", "net spin moment": 0.82}, "minus_measured": {"net spin moment": 0.65}, "volume_above_measured_percent": -2.1}, {"method": "revPBE+D3", "program": "our DFT code", "values": {"magnetic order": "ferromagnetic", "net spin moment": 0.9}, "minus_measured": {"net spin moment": 0.73}, "volume_above_measured_percent": -6.0, "vCPU_hours": 0.2, "longest_run": "Our DFT code, revPBE+D3 single point (12 atoms, 500 k-points, spin-polarised): 15 s on 4 vCPUs (AMD EPYC)"}, {"method": "rVV10", "program": "VASP 6.6.1", "values": {"magnetic order": "ferromagnetic", "net spin moment": 0.82}, "minus_measured": {"net spin moment": 0.65}, "volume_above_measured_percent": 1.3}, {"method": "vdW-DF-cx", "program": "VASP 6.6.1", "values": {"magnetic order": "ferromagnetic", "net spin moment": 0.82}, "minus_measured": {"net spin moment": 0.65}, "volume_above_measured_percent": -3.8}, {"method": "vdW-DF2", "program": "VASP 6.6.1", "values": {"magnetic order": "ferromagnetic", "net spin moment": 0.8}, "minus_measured": {"net spin moment": 0.63}, "volume_above_measured_percent": 7.6}, {"method": "vdW-DF3-opt2", "program": "VASP 6.6.1", "values": {"magnetic order": "ferromagnetic", "net spin moment": 0.81}, "minus_measured": {"net spin moment": 0.64}, "volume_above_measured_percent": -2.5}], "meta-GGAs": [{"method": "LAK", "program": "VASP 6.6.1", "values": {"magnetic order": "ferromagnetic", "net spin moment": 1.17}, "minus_measured": {"net spin moment": 1.0}, "volume_above_measured_percent": 3.3}, {"method": "MS2", "program": "VASP 6.6.1", "notes": ["In our tests on magnetic metals, MS2's runs in VASP on one structure settled in states up to 0.17 eV per atom apart."], "values": {"magnetic order": "ferromagnetic", "net spin moment": 0.99}, "minus_measured": {"net spin moment": 0.82}, "volume_above_measured_percent": -4.1}, {"method": "revTPSS", "program": "VASP 6.6.1", "values": {"magnetic order": "ferromagnetic", "net spin moment": 0.82}, "minus_measured": {"net spin moment": 0.65}, "volume_above_measured_percent": -4.3}, {"method": "r²SCAN", "program": "our DFT code", "values": {"magnetic order": "ferromagnetic", "net spin moment": 1.1}, "minus_measured": {"net spin moment": 0.93}, "volume_above_measured_percent": -1.8, "vCPU_hours": 0.27, "longest_run": "Our DFT code, r²SCAN single point (24 atoms, 108 k-points, spin-polarised, light settings): 14 s on 16 vCPUs (Intel Xeon)"}, {"method": "r²SCAN", "program": "VASP 6.6.1", "values": {"magnetic order": "ferromagnetic", "net spin moment": 1.14}, "minus_measured": {"net spin moment": 0.97}, "volume_above_measured_percent": -1.6}, {"method": "r²SCAN+D3", "program": "our DFT code", "values": {"magnetic order": "ferromagnetic", "net spin moment": 1.09}, "minus_measured": {"net spin moment": 0.92}, "volume_above_measured_percent": -3.7, "vCPU_hours": 0.26, "longest_run": "Our DFT code, r²SCAN+D3 single point (24 atoms, 108 k-points, spin-polarised, light settings): 14 s on 16 vCPUs (Intel Xeon)"}, {"method": "r²SCAN+D4", "program": "our DFT code", "values": {"magnetic order": "ferromagnetic", "net spin moment": 1.1}, "minus_measured": {"net spin moment": 0.93}, "volume_above_measured_percent": -2.5, "vCPU_hours": 0.32, "longest_run": "Our DFT code, r²SCAN+D4 single point (12 atoms, 500 k-points, spin-polarised): 17 s on 16 vCPUs (Intel Xeon)"}, {"method": "r²SCAN+rVV10", "program": "our DFT code", "values": {"magnetic order": "ferromagnetic", "net spin moment": 1.1}, "minus_measured": {"net spin moment": 0.93}, "volume_above_measured_percent": -2.9, "vCPU_hours": 0.43, "longest_run": "Our DFT code, r²SCAN+rVV10 relaxation (12 atoms, 196 k-points, spin-polarised, 5 steps): 20 s on 16 vCPUs (Intel Xeon)"}, {"method": "SCAN", "program": "VASP 6.6.1", "values": {"magnetic order": "ferromagnetic", "net spin moment": 1.09}, "minus_measured": {"net spin moment": 0.92}, "volume_above_measured_percent": -3.5}], "hybrid functionals": [{"method": "B3LYP", "program": "our DFT code", "qualified_as": {"magnetic order": "its energy against the other sort of order wasn't established"}, "values": {"magnetic order": "ferromagnetic", "net spin moment": 0.97}, "minus_measured": {"net spin moment": 0.8}, "volume_above_measured_percent": 3.3, "vCPU_hours": 9.2, "longest_run": "Our DFT code, B3LYP relaxation (12 atoms, 64 k-points, spin-polarised, 10 steps): 25 min on 16 vCPUs (Intel Xeon)"}, {"method": "HSE06", "program": "our DFT code", "qualified_as": {"magnetic order": "its energy against the other sort of order wasn't established"}, "values": {"magnetic order": "ferromagnetic", "net spin moment": 1.16}, "minus_measured": {"net spin moment": 0.99}, "volume_above_measured_percent": 0.4, "vCPU_hours": 1.7, "longest_run": "Our DFT code, HSE06 single point (12 atoms, 64 k-points, spin-polarised): 3.7 min on 16 vCPUs (Intel Xeon)"}, {"method": "HSE06+D3", "program": "our DFT code", "qualified_as": {"magnetic order": "its energy against the other sort of order wasn't established"}, "values": {"magnetic order": "ferromagnetic", "net spin moment": 1.07}, "minus_measured": {"net spin moment": 0.9}, "volume_above_measured_percent": -5.4, "vCPU_hours": 2.0, "longest_run": "Our DFT code, HSE06+D3 single point (12 atoms, 64 k-points, spin-polarised): 3.0 min on 16 vCPUs (Intel Xeon)"}, {"method": "HSEsol", "program": "our DFT code", "qualified_as": {"magnetic order": "its energy against the other sort of order wasn't established"}, "values": {"magnetic order": "ferromagnetic", "net spin moment": 1.07}, "minus_measured": {"net spin moment": 0.9}, "volume_above_measured_percent": -3.0, "vCPU_hours": 1.3, "longest_run": "Our DFT code, HSEsol single point (12 atoms, 64 k-points, spin-polarised): 2.1 min on 16 vCPUs (AMD EPYC)"}, {"method": "PBE0", "program": "our DFT code", "qualified_as": {"magnetic order": "its energy against the other sort of order wasn't established"}, "values": {"magnetic order": "ferromagnetic", "net spin moment": 0.97}, "minus_measured": {"net spin moment": 0.8}, "volume_above_measured_percent": -0.1, "vCPU_hours": 2.5, "longest_run": "Our DFT code, PBE0 single point (12 atoms, 64 k-points, spin-polarised): 5.4 min on 16 vCPUs (AMD EPYC)"}, {"method": "r²SCAN0", "program": "our DFT code", "qualified_as": {"magnetic order": "its energy against the other sort of order wasn't established"}, "values": {"magnetic order": "ferromagnetic", "net spin moment": 1.14}, "minus_measured": {"net spin moment": 0.97}, "volume_above_measured_percent": -1.0, "vCPU_hours": 2.6, "longest_run": "Our DFT code, r²SCAN0 single point (12 atoms, 64 k-points, spin-polarised): 6.5 min on 16 vCPUs (Intel Xeon)"}, {"method": "r²SCANh", "program": "our DFT code", "qualified_as": {"magnetic order": "its energy against the other sort of order wasn't established"}, "values": {"magnetic order": "ferromagnetic", "net spin moment": 1.07}, "minus_measured": {"net spin moment": 0.9}, "volume_above_measured_percent": -1.5, "vCPU_hours": 1.1, "longest_run": "Our DFT code, r²SCANh single point (12 atoms, 64 k-points, spin-polarised): 2.0 min on 16 vCPUs (AMD EPYC)"}]}, "without_a_value": [{"methods": ["AM05 in VASP", "OFR2 in VASP"], "why": "It gave no result. The electrons did not reach self-consistency."}]}